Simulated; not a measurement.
{"formula": "Ta", "space_group": "Im-3m", "property": "sound and Debye temperature", "units": {"longitudinal speed of sound": "km/s", "transverse speed of sound": "km/s", "Debye temperature": "K"}, "notes": ["The starting structure is a measured one from the Crystallography Open Database, with 1 atom in the primitive cell.", "A method without structure_from relaxed the crystal itself. Its time sums all of its runs on this crystal, with any search of magnetic orders. A method with structure_from starts from that ground state, whose runs its time leaves out, and so does one with relaxed_again_from, which then relaxes the crystal by its own method. Runs on elements and free atoms, which many crystals share, are mostly left out too. Machines differ, so like runs' times can differ severalfold. K-points are counted before symmetry."], "caution": "Some of these results are doubtful; see the notes after them.", "measured": [{"quantity": "longitudinal speed of sound", "value": 4.19, "conditions": "at room temperature", "source": "quoted by Akin et al., Journal of Applied Physics, 2019"}, {"quantity": "transverse speed of sound", "value": 2.09, "source": "quoted by Marsh, LASL Shock Hugoniot Data, 1980"}, {"quantity": "Debye temperature", "value": 256, "conditions": "from the heat capacity's T³ term, on a polycrystal", "source": "Klimczuk et al., arXiv:2306.10438, 2023"}], "calculated": {"the local density approximation": [{"method": "LDA, from the elastic constants", "program": "our DFT code", "structure_from": "LDA", "calculation": "Christoffel's equation for sound", "values": {"longitudinal speed of sound": 4.22, "transverse speed of sound": 1.98, "Debye temperature": 257}, "minus_measured": {"longitudinal speed of sound": 0.03, "transverse speed of sound": -0.11, "Debye temperature": 1}, "vCPU_hours": 0.018, "longest_run": "Our DFT code, LDA relaxation in a fixed cell for the elastic constants (1 atom, 29×29×29 k-mesh, 1 step): 10 s on 4 vCPUs (AMD EPYC)"}], "GGAs": [{"method": "AM05, from the elastic constants", "program": "VASP 6.6.1", "structure_from": "AM05", "calculation": "Christoffel's equation for sound", "values": {"longitudinal speed of sound": 4.19, "transverse speed of sound": 2.0, "Debye temperature": 257}, "minus_measured": {"longitudinal speed of sound": 0.0, "transverse speed of sound": -0.09, "Debye temperature": 1}}, {"method": "BLYP, from the elastic constants", "program": "our DFT code", "structure_from": "BLYP", "calculation": "Christoffel's equation for sound", "values": {"longitudinal speed of sound": 3.96, "transverse speed of sound": 1.78, "Debye temperature": 224}, "minus_measured": {"longitudinal speed of sound": -0.23, "transverse speed of sound": -0.31, "Debye temperature": -32}, "vCPU_hours": 0.02, "longest_run": "Our DFT code, BLYP relaxation in a fixed cell for the elastic constants (1 atom, 28×28×28 k-mesh, 1 step): 9 s on 4 vCPUs (AMD EPYC)"}, {"method": "PBE, from the elastic constants", "program": "our DFT code", "structure_from": "PBE", "calculation": "Christoffel's equation for sound", "values": {"longitudinal speed of sound": 4.15, "transverse speed of sound": 1.99, "Debye temperature": 252}, "minus_measured": {"longitudinal speed of sound": -0.04, "transverse speed of sound": -0.1, "Debye temperature": -4}, "vCPU_hours": 0.012, "longest_run": "Our DFT code, PBE relaxation in a fixed cell for the elastic constants (1 atom, 28×28×28 k-mesh, 1 step): 6 s on 4 vCPUs (AMD EPYC)"}, {"method": "PBEsol, from the elastic constants", "program": "our DFT code", "structure_from": "PBEsol", "calculation": "Christoffel's equation for sound", "values": {"longitudinal speed of sound": 4.2, "transverse speed of sound": 2.01, "Debye temperature": 258}, "minus_measured": {"longitudinal speed of sound": 0.01, "transverse speed of sound": -0.08, "Debye temperature": 2}, "vCPU_hours": 0.013, "longest_run": "Our DFT code, PBEsol relaxation in a fixed cell for the elastic constants (1 atom, 29×29×29 k-mesh, 1 step): 6 s on 4 vCPUs (AMD EPYC)"}, {"method": "revPBE, from the elastic constants", "program": "our DFT code", "structure_from": "revPBE", "calculation": "Christoffel's equation for sound", "values": {"longitudinal speed of sound": 4.12, "transverse speed of sound": 1.98, "Debye temperature": 250}, "minus_measured": {"longitudinal speed of sound": -0.07, "transverse speed of sound": -0.11, "Debye temperature": -6}, "vCPU_hours": 0.016, "longest_run": "Our DFT code, revPBE relaxation in a fixed cell for the elastic constants (1 atom, 28×28×28 k-mesh, 1 step): 8 s on 4 vCPUs (AMD EPYC)"}, {"method": "RPBE, from the elastic constants", "program": "our DFT code", "structure_from": "RPBE", "calculation": "Christoffel's equation for sound", "values": {"longitudinal speed of sound": 4.11, "transverse speed of sound": 1.98, "Debye temperature": 249}, "minus_measured": {"longitudinal speed of sound": -0.08, "transverse speed of sound": -0.11, "Debye temperature": -7}, "vCPU_hours": 0.02, "longest_run": "Our DFT code, RPBE relaxation in a fixed cell for the elastic constants (1 atom, 28×28×28 k-mesh, 1 step): 9 s on 4 vCPUs (AMD EPYC)"}], "GGAs with dispersion forces": [{"method": "BEEF-vdW, from the elastic constants", "program": "VASP 6.6.1", "structure_from": "BEEF-vdW", "calculation": "Christoffel's equation for sound", "values": {"longitudinal speed of sound": 4.16, "transverse speed of sound": 1.98, "Debye temperature": 251}, "minus_measured": {"longitudinal speed of sound": -0.03, "transverse speed of sound": -0.11, "Debye temperature": -5}}, {"method": "optB86b-vdW, from the elastic constants", "program": "VASP 6.6.1", "structure_from": "optB86b-vdW", "calculation": "Christoffel's equation for sound", "values": {"longitudinal speed of sound": 4.16, "transverse speed of sound": 1.96, "Debye temperature": 251}, "minus_measured": {"longitudinal speed of sound": -0.03, "transverse speed of sound": -0.13, "Debye temperature": -5}}, {"method": "optB88-vdW, from the elastic constants", "program": "VASP 6.6.1", "structure_from": "optB88-vdW", "calculation": "Christoffel's equation for sound", "values": {"longitudinal speed of sound": 4.08, "transverse speed of sound": 1.86, "Debye temperature": 237}, "minus_measured": {"longitudinal speed of sound": -0.11, "transverse speed of sound": -0.23, "Debye temperature": -19}}, {"method": "PBE+D3, from the elastic constants", "program": "our DFT code", "structure_from": "PBE+D3", "calculation": "Christoffel's equation for sound", "values": {"longitudinal speed of sound": 4.22, "transverse speed of sound": 2.05, "Debye temperature": 263}, "minus_measured": {"longitudinal speed of sound": 0.03, "transverse speed of sound": -0.04, "Debye temperature": 7}, "vCPU_hours": 0.018, "longest_run": "Our DFT code, PBE+D3 relaxation in a fixed cell for the elastic constants (1 atom, 29×29×29 k-mesh, 1 step): 10 s on 4 vCPUs (AMD EPYC)"}, {"method": "rev-vdW-DF2, from the elastic constants", "program": "VASP 6.6.1", "structure_from": "rev-vdW-DF2", "calculation": "Christoffel's equation for sound", "values": {"longitudinal speed of sound": 4.15, "transverse speed of sound": 1.97, "Debye temperature": 251}, "minus_measured": {"longitudinal speed of sound": -0.04, "transverse speed of sound": -0.12, "Debye temperature": -5}}, {"method": "revPBE+D3, from the elastic constants", "program": "our DFT code", "structure_from": "revPBE+D3", "calculation": "Christoffel's equation for sound", "values": {"longitudinal speed of sound": 4.26, "transverse speed of sound": 2.1, "Debye temperature": 269}, "minus_measured": {"longitudinal speed of sound": 0.07, "transverse speed of sound": 0.01, "Debye temperature": 13}, "vCPU_hours": 0.017, "longest_run": "Our DFT code, revPBE+D3 relaxation in a fixed cell for the elastic constants (1 atom, 29×29×29 k-mesh, 1 step): 9 s on 4 vCPUs (AMD EPYC)"}, {"method": "rVV10, from the elastic constants", "program": "VASP 6.6.1", "structure_from": "rVV10", "calculation": "Christoffel's equation for sound", "values": {"longitudinal speed of sound": 4.2, "transverse speed of sound": 2.03, "Debye temperature": 255}, "minus_measured": {"longitudinal speed of sound": 0.01, "transverse speed of sound": -0.06, "Debye temperature": -1}}, {"method": "vdW-DF-cx, from the elastic constants", "program": "VASP 6.6.1", "structure_from": "vdW-DF-cx", "calculation": "Christoffel's equation for sound", "values": {"longitudinal speed of sound": 4.19, "transverse speed of sound": 1.98, "Debye temperature": 255}, "minus_measured": {"longitudinal speed of sound": 0.0, "transverse speed of sound": -0.11, "Debye temperature": -1}}, {"method": "vdW-DF2, from the elastic constants", "program": "VASP 6.6.1", "structure_from": "vdW-DF2", "calculation": "Christoffel's equation for sound", "values": {"longitudinal speed of sound": 4.05, "transverse speed of sound": 1.88, "Debye temperature": 235}, "minus_measured": {"longitudinal speed of sound": -0.14, "transverse speed of sound": -0.21, "Debye temperature": -21}}, {"method": "vdW-DF3-opt2, from the elastic constants", "program": "VASP 6.6.1", "structure_from": "vdW-DF3-opt2", "calculation": "Christoffel's equation for sound", "values": {"longitudinal speed of sound": 4.16, "transverse speed of sound": 1.95, "Debye temperature": 250}, "minus_measured": {"longitudinal speed of sound": -0.03, "transverse speed of sound": -0.14, "Debye temperature": -6}}], "meta-GGAs": [{"method": "LAK, from the elastic constants", "program": "VASP 6.6.1", "structure_from": "LAK", "calculation": "Christoffel's equation for sound", "values": {"longitudinal speed of sound": 4.21, "transverse speed of sound": 2.03, "Debye temperature": 253}, "minus_measured": {"longitudinal speed of sound": 0.02, "transverse speed of sound": -0.06, "Debye temperature": -3}}, {"method": "MS2, from the elastic constants", "program": "VASP 6.6.1", "structure_from": "MS2", "calculation": "Christoffel's equation for sound", "values": {"longitudinal speed of sound": 4.18, "transverse speed of sound": 1.99, "Debye temperature": 256}, "minus_measured": {"longitudinal speed of sound": -0.01, "transverse speed of sound": -0.1, "Debye temperature": 0}}, {"method": "OFR2, from the elastic constants", "program": "VASP 6.6.1", "structure_from": "OFR2", "calculation": "Christoffel's equation for sound", "values": {"longitudinal speed of sound": 4.17, "transverse speed of sound": 1.97, "Debye temperature": 252}, "minus_measured": {"longitudinal speed of sound": -0.02, "transverse speed of sound": -0.12, "Debye temperature": -4}}, {"method": "revTPSS, from the elastic constants", "program": "VASP 6.6.1", "structure_from": "revTPSS", "calculation": "Christoffel's equation for sound", "values": {"longitudinal speed of sound": 4.24, "transverse speed of sound": 2.06, "Debye temperature": 263}, "minus_measured": {"longitudinal speed of sound": 0.05, "transverse speed of sound": -0.03, "Debye temperature": 7}}, {"method": "r²SCAN+D3, from the elastic constants", "program": "our DFT code", "structure_from": "r²SCAN+D3", "calculation": "Christoffel's equation for sound", "values": {"longitudinal speed of sound": 4.22, "transverse speed of sound": 2.03, "Debye temperature": 259}, "minus_measured": {"longitudinal speed of sound": 0.03, "transverse speed of sound": -0.06, "Debye temperature": 3}, "vCPU_hours": 0.089, "longest_run": "Our DFT code, r²SCAN+D3 relaxation in a fixed cell for the elastic constants (1 atom, 29×29×29 k-mesh, 1 step): 12 s on 16 vCPUs (Intel Xeon)"}, {"method": "r²SCAN+D4, from the elastic constants", "program": "our DFT code", "structure_from": "r²SCAN+D4", "calculation": "Christoffel's equation for sound", "values": {"longitudinal speed of sound": 4.2, "transverse speed of sound": 2.01, "Debye temperature": 256}, "minus_measured": {"longitudinal speed of sound": 0.01, "transverse speed of sound": -0.08, "Debye temperature": 0}, "vCPU_hours": 0.059, "longest_run": "Our DFT code, r²SCAN+D4 relaxation in a fixed cell for the elastic constants (1 atom, 28×28×28 k-mesh, 1 step): 7 s on 16 vCPUs (AMD EPYC)"}, {"method": "r²SCAN+rVV10, from the elastic constants", "program": "our DFT code", "structure_from": "r²SCAN+rVV10", "calculation": "Christoffel's equation for sound", "values": {"longitudinal speed of sound": 4.22, "transverse speed of sound": 2.02, "Debye temperature": 259}, "minus_measured": {"longitudinal speed of sound": 0.03, "transverse speed of sound": -0.07, "Debye temperature": 3}, "vCPU_hours": 0.071, "longest_run": "Our DFT code, r²SCAN+rVV10 relaxation in a fixed cell for the elastic constants (1 atom, 29×29×29 k-mesh, 1 step): 8 s on 16 vCPUs (AMD EPYC)"}, {"method": "r²SCAN, from the elastic constants", "program": "our DFT code", "structure_from": "r²SCAN", "calculation": "Christoffel's equation for sound", "values": {"longitudinal speed of sound": 4.19, "transverse speed of sound": 2.0, "Debye temperature": 255}, "minus_measured": {"longitudinal speed of sound": 0.0, "transverse speed of sound": -0.09, "Debye temperature": -1}, "vCPU_hours": 0.13, "longest_run": "Our DFT code, r²SCAN relaxation in a fixed cell for the elastic constants (1 atom, 28×28×28 k-mesh, 1 step): 15 s on 16 vCPUs (AMD EPYC)"}, {"method": "r²SCAN, from the elastic constants", "program": "VASP 6.6.1", "structure_from": "r²SCAN", "calculation": "Christoffel's equation for sound", "values": {"longitudinal speed of sound": 4.16, "transverse speed of sound": 1.95, "Debye temperature": 249}, "minus_measured": {"longitudinal speed of sound": -0.03, "transverse speed of sound": -0.14, "Debye temperature": -7}}, {"method": "SCAN, from the elastic constants", "program": "VASP 6.6.1", "structure_from": "SCAN", "calculation": "Christoffel's equation for sound", "values": {"longitudinal speed of sound": 4.04, "transverse speed of sound": 1.79, "Debye temperature": 231}, "minus_measured": {"longitudinal speed of sound": -0.15, "transverse speed of sound": -0.3, "Debye temperature": -25}}], "hybrid functionals": [{"method": "B3LYP, from the polycrystal's moduli", "program": "our DFT code", "structure_from": "B3LYP", "calculation": "small strains in a hybrid", "notes": ["Our DFT code strained the relaxed crystal in B3LYP. Its stresses are corrected for a coarse k-mesh by runs of r²SCAN.", "With unscreened exchange a metal's shear constants may be further off."], "caution": "Some of these results are doubtful; see the notes after them.", "values": {"Debye temperature": 258}, "minus_measured": {"Debye temperature": 2}, "vCPU_hours": 1.6, "longest_run": "Our DFT code, B3LYP single point for the elastic constants (1 atom, 16×16×16 k-mesh): 2.1 min on 16 vCPUs (Intel Xeon)", "notes_on_the_results": {"notes": ["With 4,096 k-points on the coarse mesh in place of 2,744, the bulk and shear moduli are 201 and 58.4 GPa, and single strains' stiffnesses move by up to 18%."]}}, {"method": "HSE06+D3, from the polycrystal's moduli", "program": "our DFT code", "structure_from": "HSE06+D3", "calculation": "small strains in HSE06", "notes": ["Our DFT code strained the relaxed crystal in HSE06+D3. Its stresses are corrected for a coarse k-mesh by runs of r²SCAN+rVV10."], "caution": "Some of these results are doubtful; see the notes after them.", "values": {"Debye temperature": 279}, "minus_measured": {"Debye temperature": 23}, "vCPU_hours": 1.7, "longest_run": "Our DFT code, HSE06+D3 single point for the elastic constants (1 atom, 16×16×16 k-mesh): 2.4 min on 16 vCPUs (Intel Xeon)", "notes_on_the_results": {"notes": ["With 4,096 k-points on the coarse mesh in place of 2,744, the bulk and shear moduli are 226 and 82.2 GPa, and single strains' stiffnesses move by up to 3%."]}}, {"method": "HSE06, from the polycrystal's moduli", "program": "our DFT code", "structure_from": "HSE06", "calculation": "small strains in HSE06", "notes": ["Our DFT code strained the relaxed crystal in HSE06. Its stresses are corrected for a coarse k-mesh by runs of r²SCAN."], "caution": "Some of these results are doubtful; see the notes after them.", "values": {"Debye temperature": 260}, "minus_measured": {"Debye temperature": 4}, "vCPU_hours": 1.9, "longest_run": "Our DFT code, HSE06 single point for the elastic constants (1 atom, 16×16×16 k-mesh): 3.4 min on 16 vCPUs (AMD EPYC)", "notes_on_the_results": {"notes": ["With 4,096 k-points on the coarse mesh in place of 2,744, the bulk and shear moduli are 209 and 71.5 GPa, and single strains' stiffnesses move by up to 5%."]}}, {"method": "HSEsol, from the polycrystal's moduli", "program": "our DFT code", "structure_from": "HSEsol", "calculation": "small strains in a hybrid", "notes": ["Our DFT code strained the relaxed crystal in HSEsol. Its stresses are corrected for a coarse k-mesh by runs of r²SCAN."], "caution": "Some of these results are doubtful; see the notes after them.", "values": {"Debye temperature": 267}, "minus_measured": {"Debye temperature": 11}, "vCPU_hours": 1.4, "longest_run": "Our DFT code, HSEsol single point for the elastic constants (1 atom, 16×16×16 k-mesh): 1.9 min on 16 vCPUs (Intel Xeon)", "notes_on_the_results": {"notes": ["With 4,096 k-points on the coarse mesh in place of 2,744, the bulk and shear moduli are 219 and 74.8 GPa, and single strains' stiffnesses move by up to 4%."]}}, {"method": "r²SCANh, from the polycrystal's moduli", "program": "our DFT code", "structure_from": "r²SCANh", "calculation": "small strains in a hybrid", "notes": ["Our DFT code strained the relaxed crystal in r²SCANh. Its stresses are corrected for a coarse k-mesh by runs of r²SCAN.", "With unscreened exchange a metal's shear constants may be further off."], "caution": "Some of these results are doubtful; see the notes after them.", "values": {"Debye temperature": 263}, "minus_measured": {"Debye temperature": 7}, "vCPU_hours": 1.9, "longest_run": "Our DFT code, r²SCANh single point for the elastic constants (1 atom, 16×16×16 k-mesh): 2.1 min on 16 vCPUs (Intel Xeon)", "notes_on_the_results": {"notes": ["With 4,096 k-points on the coarse mesh in place of 2,744, the bulk and shear moduli are 212 and 71.9 GPa, and single strains' stiffnesses move by up to 3%."]}}]}, "without_a_value": [{"methods": ["small strains in a hybrid, on PBE0 in our DFT code"], "why": "It ran, and gave no value of this that we count. Its report says: There are no reliable elastic constants in PBE0. A strained cell lies 2.1 meV per atom lower than it would if its stress were linear in the strain, so the stresses give no reliable elastic constants. That can happen where a strain lets an open shell's orbitals or spins settle into another state, or where the crystal is near an instability."}, {"methods": ["small strains in a hybrid, on r²SCAN0 in our DFT code"], "why": "It ran, and gave no value of this that we count. Its report says: There are no reliable elastic constants in r²SCAN0. A strained cell lies 1.4 meV per atom lower than it would if its stress were linear in the strain, so the stresses give no reliable elastic constants. That can happen where a strain lets an open shell's orbitals or spins settle into another state, or where the crystal is near an instability."}], "notes_on_the_results": {"notes_on_several_methods": [{"methods": ["B3LYP, from the polycrystal's moduli", "HSE06+D3, from the polycrystal's moduli", "HSE06, from the polycrystal's moduli", "HSEsol, from the polycrystal's moduli", "r²SCANh, from the polycrystal's moduli"], "note": "r²SCAN has next to no gap there, so that correction is rough."}]}}